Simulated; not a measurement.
{"formula": "ZnFe2O4", "space_group": "Fd-3m", "property": "magnetic order and moments", "units": {}, "notes": ["A real order can be non-collinear, or repeat over a longer distance than any of the few arrangements that are calculated.", "A calculated order is given here only by its sort, so an antiferromagnetic one may have another pattern than the measured one.", "The measured volume is a single paper's, mostly at room temperature, and other papers' can differ from it by 1 or 2%.", "The starting structure is a measured one from the Crystallography Open Database, with 14 atoms in the primitive cell.", "The ground states with a U are in PBE+U (U = 3.5 eV on Fe) and r²SCAN+U (U = 2.5 eV on Fe).", "Each ground state has the lowest of a few collinear magnetic orders, which needn't be the real crystal's.", "A method without structure_from relaxed the crystal itself. Its time sums all of its runs on this crystal, with any search of magnetic orders. A method with structure_from starts from that ground state, whose runs its time leaves out, and so does one with relaxed_again_from, which then relaxes the crystal by its own method. Runs on elements and free atoms, which many crystals share, are mostly left out too. Machines differ, so like runs' times can differ severalfold. K-points are counted before symmetry."], "measured": [{"quantity": "magnetic order", "value": "antiferromagnetic", "conditions": "with k = (1/2, 1, 0), at 6 K, by neutron scattering, on a single crystal", "source": "Dronova et al., Proceedings of the National Academy of Sciences of the United States of America, 2022"}], "calculated": {"GGAs": [{"method": "AM05, among collinear orders", "program": "VASP 6.6.1", "notes": ["The ground state's runs didn't search the filling of the open d or f shell, so a state of lower energy, perhaps with a gap, may have been missed."], "values": {"magnetic order": "ferromagnetic"}, "volume_above_measured_percent": -12.6}, {"method": "PBEsol, among collinear orders", "program": "VASP 6.6.1", "notes": ["The ground state's runs didn't search the filling of the open d or f shell, so a state of lower energy, perhaps with a gap, may have been missed."], "values": {"magnetic order": "ferromagnetic"}, "volume_above_measured_percent": -12.6}, {"method": "revPBE, among collinear orders", "program": "our DFT code", "values": {"magnetic order": "antiferromagnetic"}, "volume_above_measured_percent": 4.4, "vCPU_hours": 4.8, "longest_run": "Our DFT code, revPBE relaxation (28 atoms, 108 k-points, spin-polarised, 9 steps): 7.2 min on 16 vCPUs (Intel Xeon)"}, {"method": "RPBE, among collinear orders", "program": "our DFT code", "values": {"magnetic order": "antiferromagnetic"}, "volume_above_measured_percent": 5.4, "vCPU_hours": 2.9, "longest_run": "Our DFT code, RPBE single point with band energies (28 atoms, 108 k-points, bands at 66 k-points, spin-polarised): 4.0 min on 16 vCPUs (Intel Xeon)"}], "GGAs with dispersion forces": [{"method": "BEEF-vdW, among collinear orders", "program": "VASP 6.6.1", "values": {"magnetic order": "antiferromagnetic"}, "volume_above_measured_percent": 3.8}], "meta-GGAs": [{"method": "LAK, among collinear orders", "program": "VASP 6.6.1", "values": {"magnetic order": "antiferromagnetic"}, "volume_above_measured_percent": 2.5}, {"method": "r²SCAN+D3, among collinear orders", "program": "our DFT code", "values": {"magnetic order": "antiferromagnetic"}, "volume_above_measured_percent": -1.3, "vCPU_hours": 2.0, "longest_run": "Our DFT code, r²SCAN+D3 relaxation (14 atoms, 5×5×5 k-mesh, spin-polarised, 5 steps): 2.6 min on 4 vCPUs (Intel Xeon)"}, {"method": "r²SCAN+D4, among collinear orders", "program": "our DFT code", "values": {"magnetic order": "antiferromagnetic"}, "volume_above_measured_percent": 1.0, "vCPU_hours": 3.6, "longest_run": "Our DFT code, r²SCAN+D4 relaxation (28 atoms, 36 k-points, spin-polarised, 16 steps): 6.6 min on 16 vCPUs (Intel Xeon)"}, {"method": "r²SCAN+rVV10, among collinear orders", "program": "our DFT code", "values": {"magnetic order": "antiferromagnetic"}, "volume_above_measured_percent": -1.5, "vCPU_hours": 2.9, "longest_run": "Our DFT code, r²SCAN+rVV10 relaxation (28 atoms, 36 k-points, spin-polarised, 6 steps): 2.5 min on 16 vCPUs (Intel Xeon)"}, {"method": "r²SCAN, among collinear orders", "program": "our DFT code", "values": {"magnetic order": "antiferromagnetic"}, "volume_above_measured_percent": -0.6, "vCPU_hours": 2.8, "longest_run": "Our DFT code, r²SCAN single point with band energies (28 atoms, 150 k-points, bands at 64 k-points, spin-polarised): 3.6 min on 16 vCPUs (Intel Xeon)"}, {"method": "r²SCAN, among collinear orders", "program": "VASP 6.6.1", "values": {"magnetic order": "antiferromagnetic"}, "volume_above_measured_percent": -0.6}, {"method": "r²SCAN, among collinear orders", "program": "ABINIT 10.8.3", "values": {"magnetic order": "antiferromagnetic"}, "volume_above_measured_percent": -0.4}], "functionals with a Hubbard U": [{"method": "PBE+U, among collinear orders", "program": "our DFT code", "values": {"magnetic order": "antiferromagnetic"}, "volume_above_measured_percent": 3.9, "vCPU_hours": 2.2, "longest_run": "Our DFT code, PBE+U single point (28 atoms, 108 k-points, spin-polarised): 2.9 min on 4 vCPUs (Intel Xeon)"}, {"method": "r²SCAN+U, among collinear orders", "program": "our DFT code", "values": {"magnetic order": "antiferromagnetic"}, "volume_above_measured_percent": 0.3, "vCPU_hours": 2.2, "longest_run": "Our DFT code, r²SCAN+U single point (28 atoms, 216 k-points, spin-polarised): 2.3 min on 16 vCPUs (Intel Xeon)"}], "hybrid functionals": [{"method": "B3LYP, among a few collinear orders from r²SCAN's search", "program": "our DFT code", "values": {"magnetic order": "antiferromagnetic"}, "volume_above_measured_percent": 2.6, "vCPU_hours": 28, "longest_run": "Our DFT code, B3LYP relaxation (28 atoms, 32 k-points, spin-polarised, 5 steps): 22 min on 16 vCPUs (Intel Xeon)"}, {"method": "HSEsol, among a few collinear orders from r²SCAN's search", "program": "our DFT code", "values": {"magnetic order": "antiferromagnetic"}, "volume_above_measured_percent": -2.7, "vCPU_hours": 30, "longest_run": "Our DFT code, HSEsol relaxation (28 atoms, 32 k-points, spin-polarised, 4 steps): 29 min on 16 vCPUs (Intel Xeon)"}, {"method": "r²SCAN0, among a few collinear orders from r²SCAN's search", "program": "our DFT code", "qualified_as": {"magnetic order": "its energy against the other sort of order wasn't established"}, "values": {"magnetic order": "ferromagnetic"}, "volume_above_measured_percent": -1.7, "vCPU_hours": 10, "longest_run": "Our DFT code, r²SCAN0 relaxation (28 atoms, 32 k-points, spin-polarised, 5 steps): 14 min on 16 vCPUs (Intel Xeon)"}, {"method": "r²SCANh, among a few collinear orders from r²SCAN's search", "program": "our DFT code", "values": {"magnetic order": "antiferromagnetic"}, "volume_above_measured_percent": -1.0, "vCPU_hours": 25, "longest_run": "Our DFT code, r²SCANh relaxation (28 atoms, 32 k-points, spin-polarised, 4 steps): 24 min on 16 vCPUs (Intel Xeon)"}]}, "without_a_value": [{"methods": ["SCAN in VASP"], "why": "Our set-up doesn't run it."}, {"methods": ["r²SCAN-L in VASP"], "why": "Our set-up doesn't run it."}, {"methods": ["OFR2 in VASP"], "why": "Our set-up doesn't run it."}]}